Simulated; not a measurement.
{"formula": "ZrO2", "space_group": "P2_1/c", "property": "heat capacity and entropy", "units": {"heat capacity": "J/(K·mol of atoms)", "standard entropy": "J/(K·mol of atoms)"}, "notes": ["A measured heat capacity is at constant pressure, and so tends to lie above one at constant volume. It also includes any share of the spins and of the conduction electrons.", "A measured entropy includes any share of the spins and of the conduction electrons, and what expansion adds, which a value at a fixed volume leaves out.", "The starting structure is a measured one from the Crystallography Open Database, with 12 atoms in the primitive cell.", "A method without structure_from relaxed the crystal itself. Its time sums all of its runs on this crystal, with any search of magnetic orders. A method with structure_from starts from that ground state, whose runs its time leaves out, and so does one with relaxed_again_from, which then relaxes the crystal by its own method. Runs on elements and free atoms, which many crystals share, are mostly left out too. Machines differ, so like runs' times can differ severalfold. K-points are counted before symmetry."], "measured": [{"quantity": "heat capacity", "value": 18.73, "conditions": "at 298.15 K", "source": "quoted by the CRC Handbook of Chemistry and Physics, 2000"}, {"quantity": "standard entropy", "value": 16.8, "conditions": "at 298.15 K", "source": "quoted by the CRC Handbook of Chemistry and Physics, 2000"}], "calculated": {"learned potentials": [{"method": "PET-MAD, quasi-harmonic to first order, at constant pressure, on a structure that the potential relaxed and DFT didn't, at 300 K", "program": "the learned potential PET-MAD", "relaxed_again_from": "r²SCAN", "calculation": "quasi-harmonic phonons in a learned potential", "values": {"heat capacity": 19.1}, "minus_measured": {"heat capacity": 0.4}, "vCPU_hours": 0.17, "longest_run": "The learned potential PET-MAD, relaxation, and quasi-harmonic phonons in supercells (12-atom unit cell): 2.3 min on 4 vCPUs (AMD EPYC)"}, {"method": "PET-OMAD, quasi-harmonic to first order, at constant pressure, on a structure that the potential relaxed and DFT didn't, at 300 K", "program": "the learned potential PET-OMAD", "relaxed_again_from": "r²SCAN", "calculation": "quasi-harmonic phonons in a learned potential", "values": {"heat capacity": 19.2}, "minus_measured": {"heat capacity": 0.5}, "vCPU_hours": 0.13, "longest_run": "The learned potential PET-OMAD, relaxation, and quasi-harmonic phonons in supercells (12-atom unit cell): 1.8 min on 4 vCPUs (AMD EPYC)"}, {"method": "PET-OMat, quasi-harmonic to first order, at constant pressure, on a structure that the potential relaxed and DFT didn't, at 300 K", "program": "the learned potential PET-OMat", "relaxed_again_from": "r²SCAN", "calculation": "quasi-harmonic phonons in a learned potential", "values": {"heat capacity": 19.5}, "minus_measured": {"heat capacity": 0.8}, "vCPU_hours": 0.13, "longest_run": "The learned potential PET-OMat, relaxation, and quasi-harmonic phonons in supercells (12-atom unit cell): 1.8 min on 4 vCPUs (AMD EPYC)"}], "GGAs": [{"method": "PBEsol, quasi-harmonic to first order, at constant pressure, with the electrons' part, if any, at 300 K, on the crystal relaxed again in that", "program": "The DFT code; the learned potential PET-OMAD; the learned potential PET-MAD; the learned potential PET-OMat", "relaxed_again_from": "r²SCAN", "calculation": "quasi-harmonic phonons", "notes": ["Learned potentials only chose its wavevectors and screened its stability."], "values": {"heat capacity": 19.1}, "minus_measured": {"heat capacity": 0.4}, "vCPU_hours": 1.1, "longest_run": "PBEsol single point (24 atoms, 40 k-points): 29 s on 4 vCPUs (Intel Xeon)"}], "meta-GGAs": [{"method": "r²SCAN, quasi-harmonic to first order, at constant pressure, with the electrons' part, if any, at 300 K", "program": "The DFT code; the learned potential PET-OMAD; the learned potential PET-MAD; the learned potential PET-OMat", "structure_from": "r²SCAN", "calculation": "quasi-harmonic phonons", "notes": ["Learned potentials only chose its wavevectors and screened its stability."], "values": {"heat capacity": 19.0}, "minus_measured": {"heat capacity": 0.3}, "vCPU_hours": 11, "longest_run": "r²SCAN single point (48 atoms, 18 k-points): 68 s on 16 vCPUs (AMD EPYC)"}]}}